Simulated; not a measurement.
{"formula": "NaV2O5", "space_group": "Pmmn", "property": "permittivity and refractive index", "units": {}, "notes": ["A static permittivity can change greatly with temperature where a phonon is soft.", "The starting structure is a measured one from the Crystallography Open Database, with 16 atoms in the primitive cell.", "The ground states with a U are in r²SCAN+U (U = 1 eV on V).", "Each ground state has the lowest of a few collinear magnetic orders, which needn't be the real crystal's.", "A method without structure_from relaxed the crystal itself. Its time sums all of its runs on this crystal, with any search of magnetic orders. A method with structure_from starts from that ground state, whose runs its time leaves out, and so does one with relaxed_again_from, which then relaxes the crystal by its own method. Runs on elements and free atoms, which many crystals share, are mostly left out too. Machines differ, so like runs' times can differ severalfold. K-points are counted before symmetry."], "measured": [{"quantity": "static permittivity along a", "value": 10.2, "conditions": "along a, at 1.2 THz, at room temperature, by far-infrared interference fringes, on a single crystal", "source": "Smirnov et al., arXiv:cond-mat/9808165, 1998", "remark": "In this crystal's measurements, a, b and c should be those of about 3.61, 11.31 and 4.80 Å. They haven't been renamed to suit the calculated cell, which may name its axes otherwise, as may the papers."}, {"quantity": "static permittivity along b", "value": 15, "conditions": "along b, at 1.2 THz, at room temperature, by far-infrared interference fringes, on a single crystal", "source": "Smirnov et al., arXiv:cond-mat/9808165, 1998", "remark": "In this crystal's measurements, a, b and c should be those of about 3.61, 11.31 and 4.80 Å. They haven't been renamed to suit the calculated cell, which may name its axes otherwise, as may the papers."}, {"quantity": "static permittivity along c", "value": 7.5, "conditions": "along c, at 1.2 THz, at room temperature, by far-infrared interference fringes, on a single crystal", "source": "Smirnov et al., arXiv:cond-mat/9808165, 1998", "remark": "In this crystal's measurements, a, b and c should be those of about 3.61, 11.31 and 4.80 Å. They haven't been renamed to suit the calculated cell, which may name its axes otherwise, as may the papers."}, {"quantity": "electronic permittivity along a", "value": 4.9, "conditions": "along a, at room temperature, by infrared reflectivity, on a single crystal", "source": "Popova et al., arXiv:cond-mat/9807369, 1998", "remark": "In this crystal's measurements, a, b and c should be those of about 3.61, 11.31 and 4.80 Å. They haven't been renamed to suit the calculated cell, which may name its axes otherwise, as may the papers."}, {"quantity": "electronic permittivity along c", "value": 3.9, "conditions": "along c, at room temperature, by infrared reflectivity, on a single crystal", "source": "Popova et al., arXiv:cond-mat/9807369, 1998", "remark": "In this crystal's measurements, a, b and c should be those of about 3.61, 11.31 and 4.80 Å. They haven't been renamed to suit the calculated cell, which may name its axes otherwise, as may the papers."}], "calculated": {"GGAs": [{"method": "BLYP", "program": "our DFT code", "structure_from": "BLYP", "calculation": "the dielectric response", "magnetic_order_of_its_ground_state": "antiferromagnetic", "caution": "Some of these results are doubtful; see the notes after them.", "values": {"static permittivity along a": 13.0, "static permittivity along b": 16.0, "static permittivity along c": 6.48, "electronic permittivity along a": 7.19, "electronic permittivity along c": 3.13}, "minus_measured": {"static permittivity along a": 2.8, "static permittivity along b": 1.0, "static permittivity along c": -1.02, "electronic permittivity along a": 2.29, "electronic permittivity along c": -0.77}, "vCPU_hours": 66, "longest_run": "Our DFT code, BLYP DFPT Γ-point phonons, permittivity and Born charges with their ground state (32 atoms, 108 k-points, 432-point k-mesh for the field's response in a reduced basis, spin-polarised): 2.1 h on 32 vCPUs (Intel Xeon)", "notes_on_the_results": {"notes": ["In BLYP, whose gaps are usually too narrow, the least direct gap is only 0.74 eV, so the index and the figures that follow from it may be too large."]}}, {"method": "PBE", "program": "our DFT code", "structure_from": "PBE", "calculation": "the dielectric response", "magnetic_order_of_its_ground_state": "antiferromagnetic", "caution": "Some of these results are doubtful; see the notes after them.", "values": {"static permittivity along a": 12.7, "static permittivity along b": 15.3, "static permittivity along c": 6.41, "electronic permittivity along a": 7.39, "electronic permittivity along c": 3.25}, "minus_measured": {"static permittivity along a": 2.5, "static permittivity along b": 0.3, "static permittivity along c": -1.09, "electronic permittivity along a": 2.49, "electronic permittivity along c": -0.65}, "vCPU_hours": 55, "longest_run": "Our DFT code, PBE DFPT Γ-point phonons, permittivity and Born charges with their ground state (32 atoms, 108 k-points, 256-point k-mesh for the field's response in a reduced basis, spin-polarised): 1.7 h on 32 vCPUs (Intel Xeon)", "notes_on_the_results": {"notes": ["In PBE, whose gaps are usually too narrow, the least direct gap is only 0.78 eV, so the index and the figures that follow from it may be too large."]}}, {"method": "PBEsol", "program": "our DFT code", "structure_from": "PBEsol", "calculation": "the dielectric response", "magnetic_order_of_its_ground_state": "antiferromagnetic", "caution": "Some of these results are doubtful; see the notes after them.", "values": {"static permittivity along a": 15.3, "static permittivity along b": 15.0, "static permittivity along c": 6.53, "electronic permittivity along a": 10.4, "electronic permittivity along c": 3.55}, "minus_measured": {"static permittivity along a": 5.1, "static permittivity along b": 0.0, "static permittivity along c": -0.97, "electronic permittivity along a": 5.5, "electronic permittivity along c": -0.35}, "vCPU_hours": 23, "longest_run": "Our DFT code, PBEsol DFPT Γ-point phonons, permittivity and Born charges with their ground state (32 atoms, 108 k-points, 600-point k-mesh for the field's response in a reduced basis, spin-polarised): 43 min on 32 vCPUs (AMD EPYC)", "notes_on_the_results": {"notes": ["In PBEsol, whose gaps are usually too narrow, the least direct gap is only 0.67 eV, so the index and the figures that follow from it may be too large."]}}, {"method": "PBEsol, on the structure from r²SCAN+U", "program": "our DFT code", "structure_from": "r²SCAN+U", "calculation": "the electrons' response", "magnetic_order_of_its_ground_state": "antiferromagnetic", "values": {"electronic permittivity along a": 9.5, "electronic permittivity along c": 3.61}, "minus_measured": {"electronic permittivity along a": 4.6, "electronic permittivity along c": -0.29}, "vCPU_hours": 3.5, "longest_run": "Our DFT code, PBEsol DFPT permittivity and Born charges with their ground state (32 atoms, 60 k-points, 576-point k-mesh for the field's response in a reduced basis, spin-polarised): 6.4 min on 32 vCPUs (AMD EPYC)"}, {"method": "revPBE", "program": "our DFT code", "structure_from": "revPBE", "calculation": "the dielectric response", "magnetic_order_of_its_ground_state": "antiferromagnetic", "caution": "Some of these results are doubtful; see the notes after them.", "values": {"static permittivity along a": 12.2, "static permittivity along b": 15.4, "static permittivity along c": 6.73, "electronic permittivity along a": 6.36, "electronic permittivity along c": 3.02}, "minus_measured": {"static permittivity along a": 2.0, "static permittivity along b": 0.4, "static permittivity along c": -0.77, "electronic permittivity along a": 1.46, "electronic permittivity along c": -0.88}, "vCPU_hours": 69, "longest_run": "Our DFT code, revPBE DFPT Γ-point phonons, permittivity and Born charges with their ground state (32 atoms, 100 k-points, 400-point k-mesh for the field's response in a reduced basis, spin-polarised): 2.2 h on 32 vCPUs (Intel Xeon)", "notes_on_the_results": {"notes": ["In revPBE, whose gaps are usually too narrow, the least direct gap is only 0.76 eV, so the index and the figures that follow from it may be too large."]}}, {"method": "RPBE", "program": "our DFT code", "structure_from": "RPBE", "calculation": "the dielectric response", "magnetic_order_of_its_ground_state": "antiferromagnetic", "caution": "Some of these results are doubtful; see the notes after them.", "values": {"static permittivity along a": 12.1, "static permittivity along b": 15.5, "static permittivity along c": 6.71, "electronic permittivity along a": 6.16, "electronic permittivity along c": 3.0}, "minus_measured": {"static permittivity along a": 1.9, "static permittivity along b": 0.5, "static permittivity along c": -0.79, "electronic permittivity along a": 1.26, "electronic permittivity along c": -0.9}, "vCPU_hours": 64, "longest_run": "Our DFT code, RPBE DFPT Γ-point phonons, permittivity and Born charges with their ground state (32 atoms, 96 k-points, 384-point k-mesh for the field's response in a reduced basis, spin-polarised): 2.0 h on 32 vCPUs (Intel Xeon)", "notes_on_the_results": {"notes": ["In RPBE, whose gaps are usually too narrow, the least direct gap is only 0.75 eV, so the index and the figures that follow from it may be too large."]}}], "GGAs with dispersion forces": [{"method": "PBE+D3", "program": "our DFT code", "structure_from": "PBE+D3", "calculation": "the dielectric response", "magnetic_order_of_its_ground_state": "antiferromagnetic", "caution": "Some of these results are doubtful; see the notes after them.", "values": {"static permittivity along a": 13.6, "static permittivity along b": 15.5, "static permittivity along c": 6.46, "electronic permittivity along a": 8.34, "electronic permittivity along c": 3.63}, "minus_measured": {"static permittivity along a": 3.4, "static permittivity along b": 0.5, "static permittivity along c": -1.04, "electronic permittivity along a": 3.44, "electronic permittivity along c": -0.27}, "vCPU_hours": 23, "longest_run": "Our DFT code, PBE+D3 DFPT Γ-point phonons, permittivity and Born charges with their ground state (32 atoms, 72 k-points, 480-point k-mesh for the field's response in a reduced basis, spin-polarised): 43 min on 32 vCPUs (Intel Xeon)", "notes_on_the_results": {"notes": ["In PBE+D3, whose gaps are usually too narrow, the least direct gap is only 0.81 eV, so the index and the figures that follow from it may be too large."]}}, {"method": "revPBE+D3", "program": "our DFT code", "structure_from": "revPBE+D3", "calculation": "the dielectric response", "magnetic_order_of_its_ground_state": "antiferromagnetic", "caution": "Some of these results are doubtful; see the notes after them.", "values": {"static permittivity along a": 13.3, "static permittivity along b": 15.7, "static permittivity along c": 6.52, "electronic permittivity along a": 7.86, "electronic permittivity along c": 3.69}, "minus_measured": {"static permittivity along a": 3.1, "static permittivity along b": 0.7, "static permittivity along c": -0.98, "electronic permittivity along a": 2.96, "electronic permittivity along c": -0.21}, "vCPU_hours": 24, "longest_run": "Our DFT code, revPBE+D3 DFPT Γ-point phonons, permittivity and Born charges with their ground state (32 atoms, 72 k-points, 480-point k-mesh for the field's response in a reduced basis, spin-polarised): 46 min on 32 vCPUs (Intel Xeon)", "notes_on_the_results": {"notes": ["In revPBE+D3, whose gaps are usually too narrow, the least direct gap is only 0.83 eV, so the index and the figures that follow from it may be too large."]}}], "meta-GGAs": [{"method": "r²SCAN+D3, with PBEsol+U's ε∞", "program": "our DFT code", "structure_from": "r²SCAN+D3", "calculation": "the dielectric response", "magnetic_order_of_its_ground_state": "antiferromagnetic", "values": {"static permittivity along a": 10.2, "static permittivity along b": 23.4, "static permittivity along c": 6.45}, "minus_measured": {"static permittivity along a": 0.0, "static permittivity along b": 8.4, "static permittivity along c": -1.05}, "vCPU_hours": 201, "longest_run": "Our DFT code, HSE06 DFPT permittivity and Born charges with their ground state (32 atoms, 20 k-points, spin-polarised): 68 min on 32 vCPUs (AMD EPYC)", "time_is_shared_with": ["PBEsol+U, on the structure from r²SCAN+D3"]}, {"method": "r²SCAN+D4, with PBEsol+U's ε∞", "program": "our DFT code", "structure_from": "r²SCAN+D4", "calculation": "the dielectric response", "magnetic_order_of_its_ground_state": "antiferromagnetic", "values": {"static permittivity along a": 10.1, "static permittivity along b": 23.4, "static permittivity along c": 6.4}, "minus_measured": {"static permittivity along a": -0.1, "static permittivity along b": 8.4, "static permittivity along c": -1.1}, "vCPU_hours": 202, "longest_run": "Our DFT code, r²SCAN+D4 finite-difference Γ-point phonons with their ground state (32 atoms, 72 k-points, spin-polarised): 88 min on 16 vCPUs (AMD EPYC)", "time_is_shared_with": ["PBEsol+U, on the structure from r²SCAN+D4"]}, {"method": "r²SCAN+rVV10, with PBEsol+U's ε∞", "program": "our DFT code", "structure_from": "r²SCAN+rVV10", "calculation": "the dielectric response", "magnetic_order_of_its_ground_state": "antiferromagnetic", "values": {"static permittivity along a": 10.2, "static permittivity along b": 23.5, "static permittivity along c": 6.48}, "minus_measured": {"static permittivity along a": 0.0, "static permittivity along b": 8.5, "static permittivity along c": -1.02}, "vCPU_hours": 205, "longest_run": "Our DFT code, r²SCAN+rVV10 finite-difference Γ-point phonons with their ground state (32 atoms, 72 k-points, spin-polarised): 3.7 h on 16 vCPUs (Intel Xeon)", "time_is_shared_with": ["PBEsol+U, on the structure from r²SCAN+rVV10"]}, {"method": "r²SCAN, with PBEsol+U's ε∞", "program": "our DFT code", "structure_from": "r²SCAN", "calculation": "the dielectric response", "magnetic_order_of_its_ground_state": "antiferromagnetic", "values": {"static permittivity along a": 9.99, "static permittivity along b": 23.4, "static permittivity along c": 6.27}, "minus_measured": {"static permittivity along a": -0.21, "static permittivity along b": 8.4, "static permittivity along c": -1.23}, "vCPU_hours": 186, "longest_run": "Our DFT code, HSE06 DFPT permittivity and Born charges with their ground state (32 atoms, 18 k-points, spin-polarised): 78 min on 32 vCPUs (Intel Xeon)", "time_is_shared_with": ["PBEsol+U, on the structure from r²SCAN"]}], "functionals with a Hubbard U": [{"method": "PBEsol+U, on the structure from r²SCAN", "program": "our DFT code", "structure_from": "r²SCAN", "calculation": "the dielectric response", "magnetic_order_of_its_ground_state": "antiferromagnetic", "values": {"electronic permittivity along a": 4.97, "electronic permittivity along c": 3.59}, "minus_measured": {"electronic permittivity along a": 0.07, "electronic permittivity along c": -0.31}, "vCPU_hours": 186, "longest_run": "Our DFT code, HSE06 DFPT permittivity and Born charges with their ground state (32 atoms, 18 k-points, spin-polarised): 78 min on 32 vCPUs (Intel Xeon)", "time_is_shared_with": ["r²SCAN, with PBEsol+U's ε∞"]}, {"method": "PBEsol+U, on the structure from r²SCAN+D3", "program": "our DFT code", "structure_from": "r²SCAN+D3", "calculation": "the dielectric response", "magnetic_order_of_its_ground_state": "antiferromagnetic", "values": {"electronic permittivity along a": 5.13, "electronic permittivity along c": 3.78}, "minus_measured": {"electronic permittivity along a": 0.23, "electronic permittivity along c": -0.12}, "vCPU_hours": 201, "longest_run": "Our DFT code, HSE06 DFPT permittivity and Born charges with their ground state (32 atoms, 20 k-points, spin-polarised): 68 min on 32 vCPUs (AMD EPYC)", "time_is_shared_with": ["r²SCAN+D3, with PBEsol+U's ε∞"]}, {"method": "PBEsol+U, on the structure from r²SCAN+D4", "program": "our DFT code", "structure_from": "r²SCAN+D4", "calculation": "the dielectric response", "magnetic_order_of_its_ground_state": "antiferromagnetic", "values": {"electronic permittivity along a": 5.07, "electronic permittivity along c": 3.7}, "minus_measured": {"electronic permittivity along a": 0.17, "electronic permittivity along c": -0.2}, "vCPU_hours": 202, "longest_run": "Our DFT code, r²SCAN+D4 finite-difference Γ-point phonons with their ground state (32 atoms, 72 k-points, spin-polarised): 88 min on 16 vCPUs (AMD EPYC)", "time_is_shared_with": ["r²SCAN+D4, with PBEsol+U's ε∞"]}, {"method": "PBEsol+U, on the structure from r²SCAN+rVV10", "program": "our DFT code", "structure_from": "r²SCAN+rVV10", "calculation": "the dielectric response", "magnetic_order_of_its_ground_state": "antiferromagnetic", "values": {"electronic permittivity along a": 5.14, "electronic permittivity along c": 3.8}, "minus_measured": {"electronic permittivity along a": 0.24, "electronic permittivity along c": -0.1}, "vCPU_hours": 205, "longest_run": "Our DFT code, r²SCAN+rVV10 finite-difference Γ-point phonons with their ground state (32 atoms, 72 k-points, spin-polarised): 3.7 h on 16 vCPUs (Intel Xeon)", "time_is_shared_with": ["r²SCAN+rVV10, with PBEsol+U's ε∞"]}, {"method": "PBEsol+U, on the structure from r²SCAN+U", "program": "our DFT code", "structure_from": "r²SCAN+U", "calculation": "the dielectric response", "magnetic_order_of_its_ground_state": "antiferromagnetic", "caution": "Some of these results are doubtful; see the notes after them.", "values": {"electronic permittivity along a": 4.95, "electronic permittivity along c": 3.59}, "minus_measured": {"electronic permittivity along a": 0.05, "electronic permittivity along c": -0.31}, "vCPU_hours": 194, "longest_run": "Our DFT code, HSE06 DFPT permittivity and Born charges with their ground state (32 atoms, 18 k-points, spin-polarised): 96 min on 32 vCPUs (Intel Xeon)", "notes_on_the_results": {"notes": ["The static permittivity is too unsure to count as a result.", "A vibration at Γ is imaginary, at 212i cm⁻¹, so in r²SCAN+U the crystal would distort, unless zero-point motion or heat holds it.", "Other imaginary ones lie at 86i cm⁻¹."]}}, {"method": "r²SCAN+U with independent particles and r²SCAN+U's gap", "program": "our DFT code", "structure_from": "r²SCAN+U", "calculation": "an absorption spectrum", "magnetic_order_of_its_ground_state": "antiferromagnetic", "qualified_as": {"electronic permittivity": "a mean over directions"}, "values": {"electronic permittivity": 7.53}, "vCPU_hours": 12, "longest_run": "Our DFT code, r²SCAN+U single point with independent-particle optics (32 atoms, 108 k-points, 128 empty bands, spin-polarised): 44 min on 16 vCPUs (Intel Xeon)"}], "hybrid functionals": [{"method": "r²SCAN+U with independent particles and HSE06's gap", "program": "our DFT code", "structure_from": "r²SCAN+U", "calculation": "an absorption spectrum", "magnetic_order_of_its_ground_state": "antiferromagnetic", "qualified_as": {"electronic permittivity": "a mean over directions"}, "values": {"electronic permittivity": 6.13}, "vCPU_hours": 14, "longest_run": "Our DFT code, r²SCAN+U single point with independent-particle optics (32 atoms, 108 k-points, 128 empty bands, spin-polarised): 42 min on 16 vCPUs (AMD EPYC)"}], "GW and the Bethe–Salpeter equation": [{"method": "r²SCAN+U with independent particles and G₀W₀'s gap", "program": "Our DFT code; VASP 6.6.1", "structure_from": "r²SCAN+U", "calculation": "an absorption spectrum", "magnetic_order_of_its_ground_state": "antiferromagnetic", "qualified_as": {"electronic permittivity": "a mean over directions"}, "values": {"electronic permittivity": 5.76}}]}, "without_a_value": [{"methods": ["the dielectric response, on HSE06 in our DFT code"], "why": "It ran, and gave no value of this that we count. Its report says: This tool's values are printed only as calculated, and are too unsure to count as results. The response to a field didn't converge with the k-points of our usual mesh, and a run on a finer one gave no result. It has a soft vibration that may be polar, which may need a finer k-mesh than is used for a cell of this size. "}, {"methods": ["the dielectric response, on HSE06+D3 in our DFT code"], "why": "It ran, and gave no value of this that we count. Its report says: This tool's values are printed only as calculated, and are too unsure to count as results. The response to a field didn't converge with the k-points of our usual mesh, and a run on a finer one gave no result. It has a soft vibration that may be polar, which may need a finer k-mesh than is used for a cell of this size. "}, {"methods": ["the dielectric response, on HSEsol in our DFT code"], "why": "It ran, and gave no value of this that we count. Its report says: This tool's values are printed only as calculated, and are too unsure to count as results. The response to a field didn't converge with the k-points of our usual mesh, and a run on a finer one gave no result. It has a soft vibration that may be polar, which may need a finer k-mesh than is used for a cell of this size. "}, {"methods": ["the dielectric response, on PBE0 in our DFT code"], "why": "It ran, and gave no value of this that we count. Its report says: This tool's values are printed only as calculated, and are too unsure to count as results. The response to a field didn't converge with the k-points of our usual mesh, and a run on a finer one gave no result. It has a soft vibration that may be polar, which may need a finer k-mesh than is used for a cell of this size. "}, {"methods": ["the dielectric response, on B3LYP in our DFT code"], "why": "It ran, and gave no value of this that we count. Its report says: This tool's values are printed only as calculated, and are too unsure to count as results. The response to a field didn't converge with the k-points of our usual mesh, and a run on a finer one gave no result. It has a soft vibration that may be polar, which may need a finer k-mesh than is used for a cell of this size. "}, {"methods": ["the dielectric response, on r²SCANh in our DFT code"], "why": "It ran, and gave no value of this that we count. Its report says: A magnet's response isn't set up here in r²SCANh."}, {"methods": ["the dielectric response, on r²SCAN0 in our DFT code"], "why": "It ran, and gave no value of this that we count. Its report says: A magnet's response isn't set up here in r²SCAN0."}, {"methods": ["the dielectric response, on LDA in our DFT code"], "why": "Our set-up doesn't run it: A permittivity needs an insulator, and this crystal has no gap, or almost none. That goes by its ground state in LDA, and not by the real crystal."}, {"methods": ["the dielectric response, on PBE+U in our DFT code"], "why": "It ran, and gave no value of this that we count. Its report says: This tool's values are printed only as calculated, and are too unsure to count as results. The response to a field didn't converge with the k-points."}, {"methods": ["the electrons' response (functional: r2scan)"], "why": "Our set-up doesn't run it: The response to a field isn't set up here in r²SCAN for a magnet."}, {"methods": ["the electrons' response (functional: hse06)"], "why": "It ran, and gave no value of this that we count. Its report says: This tool's values are printed only as calculated, and are too unsure to count as results. The response to a field didn't converge with the k-points of our usual mesh, and a run on a finer one gave no result. "}]}